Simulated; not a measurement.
{"formula": "YTaO4", "space_group": "P2/c", "property": "cell", "units": {"volume": "Å³ per atom", "a": "Å", "b": "Å", "c": "Å", "β": "degrees"}, "notes": ["The measured volume is a single paper's, mostly at room temperature, and other papers' can differ from it by 1 or 2%.", "A calculated cell leaves out zero-point and thermal expansion, unless its method names them.", "The starting structure is a measured one from the Crystallography Open Database, with 12 atoms in the primitive cell.", "The measured cell has been carried to the calculated one's setting, which needn't be its paper's.", "A method without structure_from relaxed the crystal itself. Its time sums all of its runs on this crystal, with any search of magnetic orders. A method with structure_from starts from that ground state, whose runs its time leaves out, and so does one with relaxed_again_from, which then relaxes the crystal by its own method. Runs on elements and free atoms, which many crystals share, are mostly left out too. Machines differ, so like runs' times can differ severalfold. K-points are counted before symmetry."], "measured": [{"quantity": "volume", "value": 12.22, "conditions": "at an unlisted temperature", "source": "Brixner and Chen, Journal of the Electrochemical Society 130, 2435, 1983; COD 1535553"}, {"quantity": "a", "value": 5.111, "conditions": "at an unlisted temperature", "source": "Brixner and Chen, Journal of the Electrochemical Society 130, 2435, 1983; COD 1535553"}, {"quantity": "b", "value": 5.451, "conditions": "at an unlisted temperature", "source": "Brixner and Chen, Journal of the Electrochemical Society 130, 2435, 1983; COD 1535553"}, {"quantity": "c", "value": 5.298, "conditions": "at an unlisted temperature", "source": "Brixner and Chen, Journal of the Electrochemical Society 130, 2435, 1983; COD 1535553"}, {"quantity": "β", "value": 96.45, "conditions": "at an unlisted temperature", "source": "Brixner and Chen, Journal of the Electrochemical Society 130, 2435, 1983; COD 1535553"}], "calculated": {"the local density approximation": [{"method": "LDA", "program": "our DFT code", "values": {"volume": 11.74, "a": 5.062, "b": 5.348, "c": 5.24, "β": 96.6}, "minus_measured": {"volume": -0.48, "a": -0.049, "b": -0.103, "c": -0.058, "β": 0.15}, "volume_above_measured_percent": -3.9, "vCPU_hours": 0.091, "longest_run": "Our DFT code, LDA single point (12 atoms, 280 k-points): 20 s on 4 vCPUs (Intel Xeon)"}], "GGAs": [{"method": "BLYP", "program": "our DFT code", "values": {"volume": 13.28, "a": 5.155, "b": 5.786, "c": 5.362, "β": 94.72}, "minus_measured": {"volume": 1.06, "a": 0.044, "b": 0.335, "c": 0.064, "β": -1.73}, "volume_above_measured_percent": 8.7, "vCPU_hours": 0.1, "longest_run": "Our DFT code, BLYP relaxation (12 atoms, 72 k-points, 11 steps): 27 s on 4 vCPUs (AMD EPYC)"}, {"method": "PBE", "program": "VASP 6.6.1", "values": {"volume": 12.59, "a": 5.147, "b": 5.537, "c": 5.335, "β": 96.47}, "minus_measured": {"volume": 0.37, "a": 0.036, "b": 0.086, "c": 0.037, "β": 0.02}, "volume_above_measured_percent": 3.0}, {"method": "PBE", "program": "our DFT code", "values": {"volume": 12.58, "a": 5.145, "b": 5.536, "c": 5.333, "β": 96.45}, "minus_measured": {"volume": 0.36, "a": 0.034, "b": 0.085, "c": 0.035, "β": 0.0}, "volume_above_measured_percent": 2.9, "vCPU_hours": 0.1, "longest_run": "Our DFT code, PBE relaxation (12 atoms, 72 k-points, 9 steps): 23 s on 4 vCPUs (AMD EPYC)"}, {"method": "PBEsol", "program": "our DFT code", "values": {"volume": 12.09, "a": 5.1, "b": 5.419, "c": 5.284, "β": 96.69}, "minus_measured": {"volume": -0.13, "a": -0.011, "b": -0.032, "c": -0.014, "β": 0.24}, "volume_above_measured_percent": -1.1, "vCPU_hours": 0.097, "longest_run": "Our DFT code, PBEsol relaxation (12 atoms, 72 k-points, 7 steps): 22 s on 4 vCPUs (AMD EPYC)"}, {"method": "PBEsol", "program": "VASP 6.6.1", "values": {"volume": 12.11, "a": 5.101, "b": 5.426, "c": 5.286, "β": 96.71}, "minus_measured": {"volume": -0.11, "a": -0.01, "b": -0.025, "c": -0.012, "β": 0.26}, "volume_above_measured_percent": -0.9}, {"method": "revPBE", "program": "our DFT code", "values": {"volume": 12.94, "a": 5.161, "b": 5.658, "c": 5.348, "β": 95.94}, "minus_measured": {"volume": 0.72, "a": 0.05, "b": 0.207, "c": 0.05, "β": -0.51}, "volume_above_measured_percent": 5.9, "vCPU_hours": 0.12, "longest_run": "Our DFT code, revPBE single point (12 atoms, 256 k-points): 22 s on 4 vCPUs (Intel Xeon)"}, {"method": "RPBE", "program": "our DFT code", "values": {"volume": 13.16, "a": 5.159, "b": 5.742, "c": 5.352, "β": 95.34}, "minus_measured": {"volume": 0.94, "a": 0.048, "b": 0.291, "c": 0.054, "β": -1.11}, "volume_above_measured_percent": 7.6, "vCPU_hours": 0.099, "longest_run": "Our DFT code, RPBE relaxation (12 atoms, 72 k-points, 9 steps): 26 s on 4 vCPUs (AMD EPYC)"}], "GGAs with dispersion forces": [{"method": "BEEF-vdW", "program": "VASP 6.6.1", "values": {"volume": 12.7, "a": 5.152, "b": 5.562, "c": 5.347, "β": 96.18}, "minus_measured": {"volume": 0.48, "a": 0.041, "b": 0.111, "c": 0.049, "β": -0.27}, "volume_above_measured_percent": 3.9}, {"method": "optB86b-vdW", "program": "VASP 6.6.1", "values": {"volume": 12.28, "a": 5.123, "b": 5.449, "c": 5.314, "β": 96.59}, "minus_measured": {"volume": 0.06, "a": 0.012, "b": -0.002, "c": 0.016, "β": 0.14}, "volume_above_measured_percent": 0.5}, {"method": "PBE+D3", "program": "our DFT code", "values": {"volume": 12.3, "a": 5.121, "b": 5.462, "c": 5.311, "β": 96.53}, "minus_measured": {"volume": 0.08, "a": 0.01, "b": 0.011, "c": 0.013, "β": 0.08}, "volume_above_measured_percent": 0.6, "vCPU_hours": 0.092, "longest_run": "Our DFT code, PBE+D3 single point (12 atoms, 280 k-points): 18 s on 4 vCPUs (Intel Xeon)"}, {"method": "rev-vdW-DF2", "program": "VASP 6.6.1", "values": {"volume": 12.31, "a": 5.126, "b": 5.462, "c": 5.313, "β": 96.54}, "minus_measured": {"volume": 0.09, "a": 0.015, "b": 0.011, "c": 0.015, "β": 0.09}, "volume_above_measured_percent": 0.7}, {"method": "revPBE+D3", "program": "our DFT code", "values": {"volume": 12.31, "a": 5.12, "b": 5.464, "c": 5.314, "β": 96.56}, "minus_measured": {"volume": 0.09, "a": 0.009, "b": 0.013, "c": 0.016, "β": 0.11}, "volume_above_measured_percent": 0.7, "vCPU_hours": 0.099, "longest_run": "Our DFT code, revPBE+D3 single point (12 atoms, 72 k-points, spin-polarised): 23 s on 4 vCPUs (Intel Xeon)"}, {"method": "rVV10", "program": "VASP 6.6.1", "values": {"volume": 12.64, "a": 5.163, "b": 5.515, "c": 5.359, "β": 96.24}, "minus_measured": {"volume": 0.42, "a": 0.052, "b": 0.064, "c": 0.061, "β": -0.21}, "volume_above_measured_percent": 3.4}, {"method": "vdW-DF-cx", "program": "VASP 6.6.1", "values": {"volume": 12.16, "a": 5.111, "b": 5.429, "c": 5.295, "β": 96.62}, "minus_measured": {"volume": -0.06, "a": 0.0, "b": -0.022, "c": -0.003, "β": 0.17}, "volume_above_measured_percent": -0.5}, {"method": "vdW-DF2", "program": "VASP 6.6.1", "values": {"volume": 13.18, "a": 5.207, "b": 5.651, "c": 5.404, "β": 95.84}, "minus_measured": {"volume": 0.96, "a": 0.096, "b": 0.2, "c": 0.106, "β": -0.61}, "volume_above_measured_percent": 7.9}, {"method": "vdW-DF3-opt2", "program": "VASP 6.6.1", "values": {"volume": 12.25, "a": 5.121, "b": 5.444, "c": 5.31, "β": 96.56}, "minus_measured": {"volume": 0.03, "a": 0.01, "b": -0.007, "c": 0.012, "β": 0.11}, "volume_above_measured_percent": 0.3}], "meta-GGAs": [{"method": "LAK", "program": "VASP 6.6.1", "values": {"volume": 12.57, "a": 5.145, "b": 5.513, "c": 5.347, "β": 96.02}, "minus_measured": {"volume": 0.35, "a": 0.034, "b": 0.062, "c": 0.049, "β": -0.43}, "volume_above_measured_percent": 2.8}, {"method": "MS2", "program": "VASP 6.6.1", "values": {"volume": 12.23, "a": 5.111, "b": 5.457, "c": 5.296, "β": 96.69}, "minus_measured": {"volume": 0.01, "a": 0.0, "b": 0.006, "c": -0.002, "β": 0.24}, "volume_above_measured_percent": 0.0}, {"method": "revTPSS", "program": "VASP 6.6.1", "values": {"volume": 12.32, "a": 5.13, "b": 5.455, "c": 5.318, "β": 96.7}, "minus_measured": {"volume": 0.1, "a": 0.019, "b": 0.004, "c": 0.02, "β": 0.25}, "volume_above_measured_percent": 0.8}, {"method": "r²SCAN", "program": "our DFT code", "values": {"volume": 12.27, "a": 5.115, "b": 5.459, "c": 5.305, "β": 96.46}, "minus_measured": {"volume": 0.05, "a": 0.004, "b": 0.008, "c": 0.007, "β": 0.01}, "volume_above_measured_percent": 0.4, "vCPU_hours": 0.12, "longest_run": "Our DFT code, r²SCAN relaxation (12 atoms, 72 k-points, 6 steps): 18 s on 4 vCPUs (Intel Xeon)"}, {"method": "r²SCAN", "program": "VASP 6.6.1", "values": {"volume": 12.29, "a": 5.118, "b": 5.467, "c": 5.306, "β": 96.56}, "minus_measured": {"volume": 0.07, "a": 0.007, "b": 0.016, "c": 0.008, "β": 0.11}, "volume_above_measured_percent": 0.6}, {"method": "r²SCAN", "program": "ABINIT 10.8.3", "values": {"volume": 12.27, "a": 5.115, "b": 5.463, "c": 5.304, "β": 96.5}, "minus_measured": {"volume": 0.05, "a": 0.004, "b": 0.012, "c": 0.006, "β": 0.05}, "volume_above_measured_percent": 0.4}, {"method": "r²SCAN+D3", "program": "our DFT code", "values": {"volume": 12.15, "a": 5.105, "b": 5.43, "c": 5.294, "β": 96.45}, "minus_measured": {"volume": -0.07, "a": -0.006, "b": -0.021, "c": -0.004, "β": 0.0}, "volume_above_measured_percent": -0.6, "vCPU_hours": 0.12, "longest_run": "Our DFT code, r²SCAN+D3 single point (12 atoms, 72 k-points, spin-polarised): 27 s on 4 vCPUs (Intel Xeon)"}, {"method": "r²SCAN+D4", "program": "our DFT code", "values": {"volume": 12.18, "a": 5.107, "b": 5.44, "c": 5.296, "β": 96.43}, "minus_measured": {"volume": -0.04, "a": -0.004, "b": -0.011, "c": -0.002, "β": -0.02}, "volume_above_measured_percent": -0.3, "vCPU_hours": 0.11, "longest_run": "Our DFT code, r²SCAN+D4 relaxation (12 atoms, 72 k-points, 6 steps): 23 s on 4 vCPUs (AMD EPYC)"}, {"method": "r²SCAN+rVV10", "program": "our DFT code", "values": {"volume": 12.14, "a": 5.105, "b": 5.427, "c": 5.293, "β": 96.45}, "minus_measured": {"volume": -0.08, "a": -0.006, "b": -0.024, "c": -0.005, "β": 0.0}, "volume_above_measured_percent": -0.7, "vCPU_hours": 0.078, "longest_run": "Our DFT code, r²SCAN+rVV10 single point with band energies (12 atoms, 72 k-points, bands at 148 k-points): 26 s on 4 vCPUs (Intel Xeon Platinum 8488C)"}, {"method": "SCAN", "program": "VASP 6.6.1", "values": {"volume": 12.2, "a": 5.1, "b": 5.447, "c": 5.3, "β": 96.29}, "minus_measured": {"volume": -0.02, "a": -0.011, "b": -0.004, "c": 0.002, "β": -0.16}, "volume_above_measured_percent": -0.2}], "hybrid functionals": [{"method": "B3LYP", "program": "our DFT code", "values": {"volume": 12.7, "a": 5.141, "b": 5.596, "c": 5.326, "β": 95.9}, "minus_measured": {"volume": 0.48, "a": 0.03, "b": 0.145, "c": 0.028, "β": -0.55}, "volume_above_measured_percent": 3.9, "vCPU_hours": 0.23, "longest_run": "Our DFT code, r²SCAN relaxation (12 atoms, 72 k-points, 6 steps): 18 s on 4 vCPUs (Intel Xeon)"}, {"method": "HSE06", "program": "our DFT code", "values": {"volume": 12.26, "a": 5.11, "b": 5.477, "c": 5.291, "β": 96.49}, "minus_measured": {"volume": 0.04, "a": -0.001, "b": 0.026, "c": -0.007, "β": 0.04}, "volume_above_measured_percent": 0.3, "vCPU_hours": 0.35, "longest_run": "Our DFT code, r²SCAN single point with band energies (12 atoms, 72 k-points, bands at 44 k-points): 30 s on 4 vCPUs (AMD EPYC 7R43)"}, {"method": "HSE06", "program": "VASP 6.6.1", "values": {"volume": 12.25, "a": 5.106, "b": 5.478, "c": 5.288, "β": 96.44}, "minus_measured": {"volume": 0.03, "a": -0.005, "b": 0.027, "c": -0.01, "β": -0.01}, "volume_above_measured_percent": 0.2}, {"method": "HSE06+D3", "program": "our DFT code", "values": {"volume": 11.93, "a": 5.081, "b": 5.392, "c": 5.262, "β": 96.54}, "minus_measured": {"volume": -0.29, "a": -0.03, "b": -0.059, "c": -0.036, "β": 0.09}, "volume_above_measured_percent": -2.4, "vCPU_hours": 0.32, "longest_run": "Our DFT code, HSE06+D3 relaxation (12 atoms, 3×3×3 k-mesh, 6 steps): 23 s on 16 vCPUs (Intel Xeon)"}, {"method": "HSEsol", "program": "our DFT code", "values": {"volume": 11.93, "a": 5.081, "b": 5.397, "c": 5.258, "β": 96.59}, "minus_measured": {"volume": -0.29, "a": -0.03, "b": -0.054, "c": -0.04, "β": 0.14}, "volume_above_measured_percent": -2.3, "vCPU_hours": 0.85, "longest_run": "Our DFT code, HSEsol relaxation (12 atoms, 3×3×3 k-mesh, 7 steps): 1.9 min on 16 vCPUs (AMD EPYC)"}, {"method": "PBE0", "program": "our DFT code", "values": {"volume": 12.26, "a": 5.11, "b": 5.473, "c": 5.292, "β": 96.47}, "minus_measured": {"volume": 0.04, "a": -0.001, "b": 0.022, "c": -0.006, "β": 0.02}, "volume_above_measured_percent": 0.3, "vCPU_hours": 0.48, "longest_run": "Our DFT code, PBE0 relaxation (12 atoms, 3×3×3 k-mesh, 7 steps): 56 s on 16 vCPUs (Intel Xeon)"}, {"method": "r²SCAN0", "program": "our DFT code", "values": {"volume": 12.11, "a": 5.095, "b": 5.435, "c": 5.28, "β": 96.45}, "minus_measured": {"volume": -0.11, "a": -0.016, "b": -0.016, "c": -0.018, "β": 0.0}, "volume_above_measured_percent": -0.9, "vCPU_hours": 0.33, "longest_run": "Our DFT code, r²SCAN0 relaxation (12 atoms, 3×3×3 k-mesh, 7 steps): 28 s on 16 vCPUs (AMD EPYC)"}, {"method": "r²SCANh", "program": "our DFT code", "values": {"volume": 12.2, "a": 5.108, "b": 5.449, "c": 5.294, "β": 96.46}, "minus_measured": {"volume": -0.02, "a": -0.003, "b": -0.002, "c": -0.004, "β": 0.01}, "volume_above_measured_percent": -0.2, "vCPU_hours": 0.28, "longest_run": "Our DFT code, r²SCAN single point (12 atoms, 280 k-points): 24 s on 4 vCPUs (Intel Xeon)"}]}, "without_a_value": [{"methods": ["AM05 in VASP"], "why": "Our set-up doesn't run it."}, {"methods": ["optB88-vdW in VASP"], "why": "Our set-up doesn't run it."}, {"methods": ["r²SCAN-L in VASP"], "why": "Our set-up doesn't run it."}, {"methods": ["OFR2 in VASP"], "why": "Our set-up doesn't run it."}]}